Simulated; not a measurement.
{"formula": "YRh", "space_group": "Pm-3m", "property": "cell", "units": {"volume": "Å³ per atom", "a": "Å"}, "notes": ["The measured volume is a single paper's, mostly at room temperature, and other papers' can differ from it by 1 or 2%.", "A calculated cell leaves out zero-point and thermal expansion, unless its method names them.", "The starting structure is a measured one from the Crystallography Open Database, with 2 atoms in the primitive cell.", "Each ground state has the lowest of a few collinear magnetic orders, which needn't be the real crystal's.", "A method without structure_from relaxed the crystal itself. Its time sums all of its runs on this crystal, with any search of magnetic orders. A method with structure_from starts from that ground state, whose runs its time leaves out, and so does one with relaxed_again_from, which then relaxes the crystal by its own method. Runs on elements and free atoms, which many crystals share, are mostly left out too. Machines differ, so like runs' times can differ severalfold. K-points are counted before symmetry."], "measured": [{"quantity": "volume", "value": 19.77, "conditions": "at an unlisted temperature", "source": "Dwight et al., Acta Crystallographica 18, 835, 1965; COD 2310893"}, {"quantity": "a", "value": 3.407, "conditions": "at an unlisted temperature", "source": "Dwight et al., Acta Crystallographica 18, 835, 1965; COD 2310893"}], "calculated": {"learned potentials": [{"method": "MACE-MPA-0 (a learned potential that was trained on PBE), at its own relaxed structure and not DFT's", "program": "UPET 0.3.1; MACE 0.3.16; ASE 3.30", "calculation": "a look by learned potentials", "values": {"volume": 20.35}, "minus_measured": {"volume": 0.58}, "vCPU_hours": 0.21, "longest_run": "The learned potentials MACE-MPA-0, PET-MAD, PET-OMat and PET-OMATPES, relaxation in each (36 atoms): 41 s on 4 vCPUs (Intel Xeon)", "time_is_shared_with": ["PET-MAD", "PET-OMATPES", "PET-OMat"]}, {"method": "PET-MAD (a learned potential that was trained on r²SCAN), at its own relaxed structure and not DFT's", "program": "UPET 0.3.1; MACE 0.3.16; ASE 3.30", "calculation": "a look by learned potentials", "values": {"volume": 19.93}, "minus_measured": {"volume": 0.16}, "vCPU_hours": 0.21, "longest_run": "The learned potentials MACE-MPA-0, PET-MAD, PET-OMat and PET-OMATPES, relaxation in each (36 atoms): 41 s on 4 vCPUs (Intel Xeon)", "time_is_shared_with": ["PET-OMATPES", "PET-OMat", "MACE-MPA-0"]}, {"method": "PET-OMat (a learned potential that was trained on PBE), at its own relaxed structure and not DFT's", "program": "UPET 0.3.1; MACE 0.3.16; ASE 3.30", "calculation": "a look by learned potentials", "values": {"volume": 20.21}, "minus_measured": {"volume": 0.44}, "vCPU_hours": 0.21, "longest_run": "The learned potentials MACE-MPA-0, PET-MAD, PET-OMat and PET-OMATPES, relaxation in each (36 atoms): 41 s on 4 vCPUs (Intel Xeon)", "time_is_shared_with": ["PET-MAD", "PET-OMATPES", "MACE-MPA-0"]}, {"method": "PET-OMATPES (a learned potential that was trained on r²SCAN), at its own relaxed structure and not DFT's", "program": "UPET 0.3.1; MACE 0.3.16; ASE 3.30", "calculation": "a look by learned potentials", "values": {"volume": 19.98}, "minus_measured": {"volume": 0.21}, "vCPU_hours": 0.21, "longest_run": "The learned potentials MACE-MPA-0, PET-MAD, PET-OMat and PET-OMATPES, relaxation in each (36 atoms): 41 s on 4 vCPUs (Intel Xeon)", "time_is_shared_with": ["PET-MAD", "PET-OMat", "MACE-MPA-0"]}], "the local density approximation": [{"method": "LDA", "program": "our DFT code", "values": {"volume": 18.81, "a": 3.351}, "minus_measured": {"volume": -0.96, "a": -0.056}, "volume_above_measured_percent": -4.9, "magnetic_order": "none", "vCPU_hours": 0.027, "longest_run": "Our DFT code, LDA relaxation (2 atoms, 5,488 k-points, 2 steps): 6 s on 4 vCPUs (Intel Xeon)"}], "GGAs": [{"method": "BLYP", "program": "our DFT code", "values": {"volume": 21.13, "a": 3.483}, "minus_measured": {"volume": 1.36, "a": 0.076}, "volume_above_measured_percent": 6.9, "magnetic_order": "none", "vCPU_hours": 0.03, "longest_run": "Our DFT code, BLYP relaxation (2 atoms, 5,324 k-points, 4 steps): 8 s on 4 vCPUs (Intel Xeon)"}, {"method": "PBE", "program": "VASP 6.6.1", "values": {"volume": 20.25, "a": 3.434}, "minus_measured": {"volume": 0.48, "a": 0.027}, "volume_above_measured_percent": 2.4, "magnetic_order": "none"}, {"method": "PBE", "program": "our DFT code", "values": {"volume": 20.24, "a": 3.434}, "minus_measured": {"volume": 0.47, "a": 0.027}, "volume_above_measured_percent": 2.4, "magnetic_order": "none", "vCPU_hours": 0.024, "longest_run": "Our DFT code, PBE relaxation (2 atoms, 2,916 k-points, 4 steps): 4 s on 4 vCPUs (AMD EPYC)"}, {"method": "PBEsol", "program": "our DFT code", "values": {"volume": 19.36, "a": 3.383}, "minus_measured": {"volume": -0.41, "a": -0.024}, "volume_above_measured_percent": -2.1, "magnetic_order": "none", "vCPU_hours": 0.026, "longest_run": "Our DFT code, PBEsol relaxation (2 atoms, 5,488 k-points, 4 steps): 5 s on 4 vCPUs (AMD EPYC)"}, {"method": "PBEsol", "program": "VASP 6.6.1", "values": {"volume": 19.37, "a": 3.384}, "minus_measured": {"volume": -0.4, "a": -0.023}, "volume_above_measured_percent": -2.0, "magnetic_order": "none"}, {"method": "revPBE", "program": "our DFT code", "values": {"volume": 20.63, "a": 3.455}, "minus_measured": {"volume": 0.86, "a": 0.048}, "volume_above_measured_percent": 4.3, "magnetic_order": "none", "vCPU_hours": 0.026, "longest_run": "Our DFT code, revPBE relaxation (2 atoms, 5,324 k-points, 4 steps): 5 s on 4 vCPUs (AMD EPYC)"}, {"method": "RPBE", "program": "our DFT code", "values": {"volume": 20.78, "a": 3.464}, "minus_measured": {"volume": 1.01, "a": 0.057}, "volume_above_measured_percent": 5.1, "magnetic_order": "none", "vCPU_hours": 0.028, "longest_run": "Our DFT code, RPBE relaxation (2 atoms, 5,324 k-points, 4 steps): 8 s on 4 vCPUs (Intel Xeon)"}], "GGAs with dispersion forces": [{"method": "BEEF-vdW", "program": "VASP 6.6.1", "values": {"volume": 20.5, "a": 3.448}, "minus_measured": {"volume": 0.73, "a": 0.041}, "volume_above_measured_percent": 3.7, "magnetic_order": "none"}, {"method": "optB86b-vdW", "program": "VASP 6.6.1", "values": {"volume": 19.72, "a": 3.404}, "minus_measured": {"volume": -0.05, "a": -0.003}, "volume_above_measured_percent": -0.3, "magnetic_order": "none"}, {"method": "PBE+D3", "program": "our DFT code", "values": {"volume": 19.5, "a": 3.391}, "minus_measured": {"volume": -0.27, "a": -0.016}, "volume_above_measured_percent": -1.4, "magnetic_order": "none", "vCPU_hours": 0.026, "longest_run": "Our DFT code, PBE+D3 relaxation (2 atoms, 5,488 k-points, 4 steps): 5 s on 4 vCPUs (AMD EPYC)"}, {"method": "rev-vdW-DF2", "program": "VASP 6.6.1", "values": {"volume": 19.79, "a": 3.408}, "minus_measured": {"volume": 0.02, "a": 0.001}, "volume_above_measured_percent": 0.1, "magnetic_order": "none"}, {"method": "revPBE+D3", "program": "our DFT code", "values": {"volume": 19.23, "a": 3.376}, "minus_measured": {"volume": -0.54, "a": -0.031}, "volume_above_measured_percent": -2.7, "magnetic_order": "none", "vCPU_hours": 0.027, "longest_run": "Our DFT code, revPBE+D3 relaxation (2 atoms, 5,488 k-points, 4 steps): 5 s on 4 vCPUs (AMD EPYC)"}, {"method": "rVV10", "program": "VASP 6.6.1", "values": {"volume": 20.61, "a": 3.455}, "minus_measured": {"volume": 0.84, "a": 0.048}, "volume_above_measured_percent": 4.2, "magnetic_order": "none"}, {"method": "vdW-DF-cx", "program": "VASP 6.6.1", "values": {"volume": 19.32, "a": 3.381}, "minus_measured": {"volume": -0.45, "a": -0.026}, "volume_above_measured_percent": -2.3, "magnetic_order": "none"}, {"method": "vdW-DF2", "program": "VASP 6.6.1", "values": {"volume": 21.67, "a": 3.513}, "minus_measured": {"volume": 1.9, "a": 0.106}, "volume_above_measured_percent": 9.6, "magnetic_order": "none"}, {"method": "vdW-DF3-opt2", "program": "VASP 6.6.1", "values": {"volume": 19.71, "a": 3.403}, "minus_measured": {"volume": -0.06, "a": -0.004}, "volume_above_measured_percent": -0.3, "magnetic_order": "none"}], "meta-GGAs": [{"method": "LAK", "program": "VASP 6.6.1", "values": {"volume": 21.01, "a": 3.477}, "minus_measured": {"volume": 1.24, "a": 0.07}, "volume_above_measured_percent": 6.3, "magnetic_order": "none"}, {"method": "MS2", "program": "VASP 6.6.1", "values": {"volume": 19.81, "a": 3.409}, "minus_measured": {"volume": 0.04, "a": 0.002}, "volume_above_measured_percent": 0.2, "magnetic_order": "none"}, {"method": "revTPSS", "program": "VASP 6.6.1", "values": {"volume": 19.61, "a": 3.398}, "minus_measured": {"volume": -0.16, "a": -0.009}, "volume_above_measured_percent": -0.8, "magnetic_order": "none"}, {"method": "r²SCAN", "program": "our DFT code", "values": {"volume": 19.93, "a": 3.416}, "minus_measured": {"volume": 0.16, "a": 0.009}, "volume_above_measured_percent": 0.8, "magnetic_order": "none", "vCPU_hours": 0.056, "longest_run": "Our DFT code, r²SCAN relaxation (2 atoms, 2,916 k-points, spin-polarised, 4 steps): 12 s on 4 vCPUs (Intel Xeon)"}, {"method": "r²SCAN", "program": "VASP 6.6.1", "values": {"volume": 19.96, "a": 3.418}, "minus_measured": {"volume": 0.19, "a": 0.011}, "volume_above_measured_percent": 1.0, "magnetic_order": "none"}, {"method": "r²SCAN", "program": "ABINIT 10.8.3", "values": {"volume": 19.95, "a": 3.417}, "minus_measured": {"volume": 0.18, "a": 0.01}, "volume_above_measured_percent": 0.9, "magnetic_order": "none"}, {"method": "r²SCAN+D3", "program": "our DFT code", "values": {"volume": 19.6, "a": 3.397}, "minus_measured": {"volume": -0.17, "a": -0.01}, "volume_above_measured_percent": -0.9, "magnetic_order": "none", "vCPU_hours": 0.038, "longest_run": "Our DFT code, r²SCAN+D3 relaxation (2 atoms, 2,916 k-points, spin-polarised, 4 steps): 6 s on 4 vCPUs (AMD EPYC)"}, {"method": "r²SCAN+D4", "program": "our DFT code", "values": {"volume": 19.74, "a": 3.405}, "minus_measured": {"volume": -0.03, "a": -0.002}, "volume_above_measured_percent": -0.2, "magnetic_order": "none", "vCPU_hours": 0.039, "longest_run": "Our DFT code, r²SCAN+D4 relaxation (2 atoms, 2,916 k-points, spin-polarised, 4 steps): 7 s on 4 vCPUs (AMD EPYC)"}, {"method": "r²SCAN+rVV10", "program": "our DFT code", "values": {"volume": 19.69, "a": 3.402}, "minus_measured": {"volume": -0.08, "a": -0.005}, "volume_above_measured_percent": -0.4, "magnetic_order": "none", "vCPU_hours": 0.037, "longest_run": "Our DFT code, r²SCAN+rVV10 relaxation (2 atoms, 2,916 k-points, spin-polarised, 4 steps): 6 s on 4 vCPUs (AMD EPYC)"}, {"method": "SCAN", "program": "VASP 6.6.1", "values": {"volume": 19.7, "a": 3.403}, "minus_measured": {"volume": -0.07, "a": -0.004}, "volume_above_measured_percent": -0.3, "magnetic_order": "none"}], "hybrid functionals": [{"method": "B3LYP", "program": "our DFT code", "values": {"volume": 20.58, "a": 3.453}, "minus_measured": {"volume": 0.81, "a": 0.046}, "volume_above_measured_percent": 4.1, "magnetic_order": "none", "vCPU_hours": 1.2, "longest_run": "Our DFT code, B3LYP relaxation (2 atoms, 1,024 k-points, 5 steps): 97 s on 16 vCPUs (Intel Xeon)"}, {"method": "HSE06", "program": "our DFT code", "values": {"volume": 19.82, "a": 3.41}, "minus_measured": {"volume": 0.05, "a": 0.003}, "volume_above_measured_percent": 0.2, "magnetic_order": "none", "vCPU_hours": 0.73, "longest_run": "Our DFT code, HSE06 relaxation (2 atoms, 1,024 k-points, 4 steps): 51 s on 16 vCPUs (AMD EPYC)"}, {"method": "HSE06", "program": "VASP 6.6.1", "values": {"volume": 19.96, "a": 3.418}, "minus_measured": {"volume": 0.19, "a": 0.011}, "volume_above_measured_percent": 0.9, "magnetic_order": "ferromagnetic, too faint to trust"}, {"method": "HSE06+D3", "program": "our DFT code", "values": {"volume": 18.81, "a": 3.351}, "minus_measured": {"volume": -0.96, "a": -0.056}, "volume_above_measured_percent": -4.9, "magnetic_order": "none", "vCPU_hours": 1.2, "longest_run": "Our DFT code, HSE06+D3 relaxation (2 atoms, 1,024 k-points, 5 steps): 2.7 min on 16 vCPUs (Intel Xeon)"}, {"method": "HSEsol", "program": "our DFT code", "values": {"volume": 19.25, "a": 3.377}, "minus_measured": {"volume": -0.52, "a": -0.03}, "volume_above_measured_percent": -2.6, "magnetic_order": "none", "vCPU_hours": 1.1, "longest_run": "Our DFT code, HSEsol relaxation (2 atoms, 1,024 k-points, 5 steps): 88 s on 16 vCPUs (AMD EPYC)"}, {"method": "PBE0", "program": "our DFT code", "values": {"volume": 19.83, "a": 3.41}, "minus_measured": {"volume": 0.06, "a": 0.003}, "volume_above_measured_percent": 0.3, "magnetic_order": "none", "vCPU_hours": 1.1, "longest_run": "Our DFT code, PBE0 single point (2 atoms, 1,024 k-points, spin-polarised): 71 s on 16 vCPUs (AMD EPYC)"}, {"method": "r²SCAN0", "program": "our DFT code", "values": {"volume": 19.9, "a": 3.414}, "minus_measured": {"volume": 0.13, "a": 0.007}, "volume_above_measured_percent": 0.6, "magnetic_order": "ferromagnetic", "vCPU_hours": 2.2, "longest_run": "Our DFT code, r²SCAN0 single point (2 atoms, 1,024 k-points, spin-polarised): 2.4 min on 16 vCPUs (Intel Xeon)"}, {"method": "r²SCANh", "program": "our DFT code", "values": {"volume": 19.88, "a": 3.413}, "minus_measured": {"volume": 0.11, "a": 0.006}, "volume_above_measured_percent": 0.6, "magnetic_order": "ferromagnetic", "vCPU_hours": 1.7, "longest_run": "Our DFT code, r²SCANh relaxation (2 atoms, 1,024 k-points, spin-polarised, 4 steps): 2.2 min on 16 vCPUs (Intel Xeon)"}]}, "without_a_value": [{"methods": ["AM05 in VASP"], "why": "Our set-up doesn't run it."}, {"methods": ["optB88-vdW in VASP"], "why": "Our set-up doesn't run it."}, {"methods": ["r²SCAN-L in VASP"], "why": "Our set-up doesn't run it."}, {"methods": ["OFR2 in VASP"], "why": "Our set-up doesn't run it."}]}